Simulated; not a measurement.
{"formula": "Na3PS4", "space_group": "P-42_1c", "property": "optical phonons", "units": {"highest phonon at Γ without LO–TO splitting": "cm⁻¹"}, "notes": ["A measured frequency includes anharmonicity, which a harmonic one leaves out, and a mode that the measurement doesn't see can lie higher.", "The starting structure is a measured one from the Crystallography Open Database, with 16 atoms in the primitive cell.", "A method without structure_from relaxed the crystal itself. Its time sums all of its runs on this crystal, with any search of magnetic orders. A method with structure_from starts from that ground state, whose runs its time leaves out, and so does one with relaxed_again_from, which then relaxes the crystal by its own method. Runs on elements and free atoms, which many crystals share, are mostly left out too. Machines differ, so like runs' times can differ severalfold. K-points are counted before symmetry."], "notes_on_several_methods": [{"methods": ["B3LYP", "HSE06", "HSE06+D3", "HSEsol", "PBE0", "r²SCAN0", "r²SCANh"], "note": "The force constants come from a coarser k-mesh than usual, and are corrected by the change that r²SCAN shows between the two."}], "measured": [{"quantity": "highest zone-centre phonon that isn't an LO mode", "value": 570, "conditions": "at 100 K, by Raman spectroscopy, on a powder", "source": "Famprikis et al., Chemistry of Materials, 2021"}], "calculated": {"learned potentials": [{"method": "PET-MAD, harmonic, on a structure that the potential relaxed and DFT didn't", "program": "the learned potential PET-MAD", "relaxed_again_from": "r²SCAN", "calculation": "harmonic phonons in a learned potential", "values": {"highest phonon at Γ without LO–TO splitting": 546}, "minus_measured": {"highest phonon at Γ without LO–TO splitting": -24}, "vCPU_hours": 0.084, "longest_run": "phonopy, phonon spectrum and thermal properties from given force constants (16 atoms): 1 s on 4 vCPUs (AMD EPYC)"}, {"method": "PET-OMAD, harmonic, on a structure that the potential relaxed and DFT didn't", "program": "the learned potential PET-OMAD", "relaxed_again_from": "r²SCAN", "calculation": "harmonic phonons in a learned potential", "values": {"highest phonon at Γ without LO–TO splitting": 544}, "minus_measured": {"highest phonon at Γ without LO–TO splitting": -26}, "vCPU_hours": 0.06, "longest_run": "phonopy, phonon spectrum and thermal properties from given force constants (16 atoms): 2 s on 4 vCPUs (AMD EPYC)"}, {"method": "PET-OMat, harmonic, on a structure that the potential relaxed and DFT didn't", "program": "the learned potential PET-OMat", "relaxed_again_from": "r²SCAN", "calculation": "harmonic phonons in a learned potential", "values": {"highest phonon at Γ without LO–TO splitting": 537}, "minus_measured": {"highest phonon at Γ without LO–TO splitting": -33}, "vCPU_hours": 0.062, "longest_run": "phonopy, phonon spectrum and thermal properties from given force constants (16 atoms): 2 s on 4 vCPUs (AMD EPYC)"}], "the local density approximation": [{"method": "LDA", "program": "our DFT code", "structure_from": "LDA", "calculation": "lattice dynamics at Γ", "values": {"highest phonon at Γ without LO–TO splitting": 556}, "minus_measured": {"highest phonon at Γ without LO–TO splitting": -14}, "vCPU_hours": 0.24, "longest_run": "Our DFT code, LDA DFPT Γ-point phonons with their ground state (16 atoms, 48 k-points): 53 s on 16 vCPUs (Intel Xeon)"}], "GGAs": [{"method": "AM05", "program": "VASP 6.6.1", "structure_from": "AM05", "calculation": "lattice dynamics at Γ", "values": {"highest phonon at Γ without LO–TO splitting": 553}, "minus_measured": {"highest phonon at Γ without LO–TO splitting": -17}}, {"method": "BLYP", "program": "our DFT code", "structure_from": "BLYP", "calculation": "lattice dynamics at Γ", "caution": "Some of these results are doubtful; see the notes after them.", "values": {"highest phonon at Γ without LO–TO splitting": 512}, "minus_measured": {"highest phonon at Γ without LO–TO splitting": -58}, "vCPU_hours": 0.24, "longest_run": "Our DFT code, BLYP DFPT Γ-point phonons with their ground state (16 atoms, 48 k-points): 55 s on 16 vCPUs (Intel Xeon)", "notes_on_the_results": {"notes": ["The lowest frequency is too near zero to tell whether the crystal would distort, since for such a vibration a real one under 20 cm⁻¹ can't be told from an imaginary one."]}}, {"method": "PBE", "program": "our DFT code", "structure_from": "PBE", "calculation": "lattice dynamics at Γ", "values": {"highest phonon at Γ without LO–TO splitting": 540}, "minus_measured": {"highest phonon at Γ without LO–TO splitting": -30}, "vCPU_hours": 0.35, "longest_run": "Our DFT code, PBE DFPT Γ-point phonons with their ground state (16 atoms, 48 k-points): 79 s on 16 vCPUs (Intel Xeon)"}, {"method": "PBEsol", "program": "our DFT code", "structure_from": "PBEsol", "calculation": "lattice dynamics at Γ", "values": {"highest phonon at Γ without LO–TO splitting": 551}, "minus_measured": {"highest phonon at Γ without LO–TO splitting": -19}, "vCPU_hours": 0.23, "longest_run": "Our DFT code, PBEsol DFPT Γ-point phonons with their ground state (16 atoms, 48 k-points): 51 s on 16 vCPUs (Intel Xeon)"}, {"method": "PBEsol, harmonic, on the crystal relaxed again in that", "program": "our DFT code", "relaxed_again_from": "r²SCAN", "calculation": "harmonic phonons", "values": {"highest phonon at Γ without LO–TO splitting": 551}, "minus_measured": {"highest phonon at Γ without LO–TO splitting": -19}, "vCPU_hours": 5.9, "longest_run": "Our DFT code, PBEsol single point (32 atoms, 64 k-points): 73 s on 16 vCPUs (Intel Xeon)"}, {"method": "revPBE", "program": "our DFT code", "structure_from": "revPBE", "calculation": "lattice dynamics at Γ", "caution": "Some of these results are doubtful; see the notes after them.", "values": {"highest phonon at Γ without LO–TO splitting": 534}, "minus_measured": {"highest phonon at Γ without LO–TO splitting": -36}, "vCPU_hours": 0.14, "longest_run": "Our DFT code, revPBE DFPT Γ-point phonons with their ground state (16 atoms, 48 k-points): 31 s on 16 vCPUs (Intel Xeon)", "notes_on_the_results": {"notes": ["The lowest frequency is too near zero to tell whether the crystal would distort, since for such a vibration a real one under 20 cm⁻¹ can't be told from an imaginary one."]}}, {"method": "RPBE", "program": "our DFT code", "structure_from": "RPBE", "calculation": "lattice dynamics at Γ", "caution": "Some of these results are doubtful; see the notes after them.", "values": {"highest phonon at Γ without LO–TO splitting": 533}, "minus_measured": {"highest phonon at Γ without LO–TO splitting": -37}, "vCPU_hours": 0.1, "longest_run": "Our DFT code, RPBE DFPT Γ-point phonons with their ground state (16 atoms, 36 k-points): 23 s on 16 vCPUs (Intel Xeon)", "notes_on_the_results": {"notes": ["The lowest frequency is too near zero to tell whether the crystal would distort, since for such a vibration a real one under 20 cm⁻¹ can't be told from an imaginary one."]}}], "GGAs with dispersion forces": [{"method": "BEEF-vdW", "program": "VASP 6.6.1", "structure_from": "BEEF-vdW", "calculation": "lattice dynamics at Γ", "values": {"highest phonon at Γ without LO–TO splitting": 539}, "minus_measured": {"highest phonon at Γ without LO–TO splitting": -31}}, {"method": "optB86b-vdW", "program": "VASP 6.6.1", "structure_from": "optB86b-vdW", "calculation": "lattice dynamics at Γ", "values": {"highest phonon at Γ without LO–TO splitting": 537}, "minus_measured": {"highest phonon at Γ without LO–TO splitting": -33}}, {"method": "optB88-vdW", "program": "VASP 6.6.1", "structure_from": "optB88-vdW", "calculation": "lattice dynamics at Γ", "values": {"highest phonon at Γ without LO–TO splitting": 528}, "minus_measured": {"highest phonon at Γ without LO–TO splitting": -42}}, {"method": "PBE+D3", "program": "our DFT code", "structure_from": "PBE+D3", "calculation": "lattice dynamics at Γ", "values": {"highest phonon at Γ without LO–TO splitting": 549}, "minus_measured": {"highest phonon at Γ without LO–TO splitting": -21}, "vCPU_hours": 0.45, "longest_run": "Our DFT code, PBE+D3 DFPT Γ-point phonons with their ground state (16 atoms, 48 k-points): 1.7 min on 16 vCPUs (Intel Xeon)"}, {"method": "rev-vdW-DF2", "program": "VASP 6.6.1", "structure_from": "rev-vdW-DF2", "calculation": "lattice dynamics at Γ", "values": {"highest phonon at Γ without LO–TO splitting": 536}, "minus_measured": {"highest phonon at Γ without LO–TO splitting": -34}}, {"method": "revPBE+D3", "program": "our DFT code", "structure_from": "revPBE+D3", "calculation": "lattice dynamics at Γ", "values": {"highest phonon at Γ without LO–TO splitting": 554}, "minus_measured": {"highest phonon at Γ without LO–TO splitting": -16}, "vCPU_hours": 0.24, "longest_run": "Our DFT code, revPBE+D3 DFPT Γ-point phonons with their ground state (16 atoms, 48 k-points): 54 s on 16 vCPUs (Intel Xeon)"}, {"method": "rVV10", "program": "VASP 6.6.1", "structure_from": "rVV10", "calculation": "lattice dynamics at Γ", "values": {"highest phonon at Γ without LO–TO splitting": 524}, "minus_measured": {"highest phonon at Γ without LO–TO splitting": -46}}, {"method": "vdW-DF-cx", "program": "VASP 6.6.1", "structure_from": "vdW-DF-cx", "calculation": "lattice dynamics at Γ", "values": {"highest phonon at Γ without LO–TO splitting": 541}, "minus_measured": {"highest phonon at Γ without LO–TO splitting": -29}}, {"method": "vdW-DF2", "program": "VASP 6.6.1", "structure_from": "vdW-DF2", "calculation": "lattice dynamics at Γ", "values": {"highest phonon at Γ without LO–TO splitting": 499}, "minus_measured": {"highest phonon at Γ without LO–TO splitting": -71}}, {"method": "vdW-DF3-opt2", "program": "VASP 6.6.1", "structure_from": "vdW-DF3-opt2", "calculation": "lattice dynamics at Γ", "values": {"highest phonon at Γ without LO–TO splitting": 537}, "minus_measured": {"highest phonon at Γ without LO–TO splitting": -33}}], "meta-GGAs": [{"method": "LAK", "program": "VASP 6.6.1", "structure_from": "LAK", "calculation": "lattice dynamics at Γ", "values": {"highest phonon at Γ without LO–TO splitting": 568}, "minus_measured": {"highest phonon at Γ without LO–TO splitting": -2}}, {"method": "MS2", "program": "VASP 6.6.1", "structure_from": "MS2", "calculation": "lattice dynamics at Γ", "values": {"highest phonon at Γ without LO–TO splitting": 575}, "minus_measured": {"highest phonon at Γ without LO–TO splitting": 5}}, {"method": "OFR2", "program": "VASP 6.6.1", "structure_from": "OFR2", "calculation": "lattice dynamics at Γ", "values": {"highest phonon at Γ without LO–TO splitting": 545}, "minus_measured": {"highest phonon at Γ without LO–TO splitting": -25}}, {"method": "revTPSS", "program": "VASP 6.6.1", "structure_from": "revTPSS", "calculation": "lattice dynamics at Γ", "values": {"highest phonon at Γ without LO–TO splitting": 550}, "minus_measured": {"highest phonon at Γ without LO–TO splitting": -20}}, {"method": "r²SCAN", "program": "our DFT code", "structure_from": "r²SCAN", "calculation": "lattice dynamics at Γ", "values": {"highest phonon at Γ without LO–TO splitting": 560}, "minus_measured": {"highest phonon at Γ without LO–TO splitting": -10}, "vCPU_hours": 0.2, "longest_run": "Our DFT code, r²SCAN DFPT Γ-point phonons with their ground state (16 atoms, 48 k-points): 44 s on 16 vCPUs (Intel Xeon)"}, {"method": "r²SCAN+D3", "program": "our DFT code", "structure_from": "r²SCAN+D3", "calculation": "lattice dynamics at Γ", "values": {"highest phonon at Γ without LO–TO splitting": 565}, "minus_measured": {"highest phonon at Γ without LO–TO splitting": -5}, "vCPU_hours": 0.17, "longest_run": "Our DFT code, r²SCAN+D3 DFPT Γ-point phonons with their ground state (16 atoms, 48 k-points): 39 s on 16 vCPUs (Intel Xeon)"}, {"method": "r²SCAN+D4", "program": "our DFT code", "structure_from": "r²SCAN+D4", "calculation": "lattice dynamics at Γ", "values": {"highest phonon at Γ without LO–TO splitting": 562}, "minus_measured": {"highest phonon at Γ without LO–TO splitting": -8}, "vCPU_hours": 0.3, "longest_run": "Our DFT code, r²SCAN+D4 finite-difference Γ-point phonons with their ground state (16 atoms, 48 k-points): 68 s on 16 vCPUs (Intel Xeon)"}, {"method": "r²SCAN+rVV10", "program": "our DFT code", "structure_from": "r²SCAN+rVV10", "calculation": "lattice dynamics at Γ", "values": {"highest phonon at Γ without LO–TO splitting": 561}, "minus_measured": {"highest phonon at Γ without LO–TO splitting": -9}, "vCPU_hours": 0.31, "longest_run": "Our DFT code, r²SCAN+rVV10 finite-difference Γ-point phonons with their ground state (16 atoms, 48 k-points): 70 s on 16 vCPUs (Intel Xeon)"}, {"method": "r²SCAN, harmonic", "program": "our DFT code", "structure_from": "r²SCAN", "calculation": "harmonic phonons", "values": {"highest phonon at Γ without LO–TO splitting": 560}, "minus_measured": {"highest phonon at Γ without LO–TO splitting": -10}, "vCPU_hours": 5.0, "longest_run": "Our DFT code, r²SCAN single point (32 atoms, 32 k-points): 44 s on 16 vCPUs (Intel Xeon)"}, {"method": "r²SCAN-L", "program": "VASP 6.6.1", "structure_from": "r²SCAN-L", "calculation": "lattice dynamics at Γ", "values": {"highest phonon at Γ without LO–TO splitting": 546}, "minus_measured": {"highest phonon at Γ without LO–TO splitting": -24}}, {"method": "SCAN", "program": "VASP 6.6.1", "structure_from": "SCAN", "calculation": "lattice dynamics at Γ", "values": {"highest phonon at Γ without LO–TO splitting": 566}, "minus_measured": {"highest phonon at Γ without LO–TO splitting": -4}}], "hybrid functionals": [{"method": "B3LYP", "program": "our DFT code", "structure_from": "B3LYP", "calculation": "lattice dynamics at Γ", "values": {"highest phonon at Γ without LO–TO splitting": 550}, "minus_measured": {"highest phonon at Γ without LO–TO splitting": -20}, "vCPU_hours": 5.9, "longest_run": "Our DFT code, B3LYP DFPT Γ-point phonons with their ground state (16 atoms, 3×3×3 k-mesh): 10 min on 32 vCPUs (AMD EPYC)"}, {"method": "HSE06", "program": "our DFT code", "structure_from": "HSE06", "calculation": "lattice dynamics at Γ", "values": {"highest phonon at Γ without LO–TO splitting": 576}, "minus_measured": {"highest phonon at Γ without LO–TO splitting": 6}, "vCPU_hours": 1.1, "longest_run": "Our DFT code, HSE06 DFPT Γ-point phonons with their ground state (16 atoms, 3×3×3 k-mesh): 93 s on 32 vCPUs (AMD EPYC)"}, {"method": "HSE06+D3", "program": "our DFT code", "structure_from": "HSE06+D3", "calculation": "lattice dynamics at Γ", "values": {"highest phonon at Γ without LO–TO splitting": 587}, "minus_measured": {"highest phonon at Γ without LO–TO splitting": 17}, "vCPU_hours": 1.4, "longest_run": "Our DFT code, HSE06+D3 DFPT Γ-point phonons with their ground state (16 atoms, 3×3×3 k-mesh): 2.2 min on 32 vCPUs (Intel Xeon)"}, {"method": "HSEsol", "program": "our DFT code", "structure_from": "HSEsol", "calculation": "lattice dynamics at Γ", "values": {"highest phonon at Γ without LO–TO splitting": 583}, "minus_measured": {"highest phonon at Γ without LO–TO splitting": 13}, "vCPU_hours": 5.4, "longest_run": "Our DFT code, HSEsol DFPT Γ-point phonons with their ground state (16 atoms, 3×3×3 k-mesh): 9.0 min on 32 vCPUs (AMD EPYC)"}, {"method": "PBE0", "program": "our DFT code", "structure_from": "PBE0", "calculation": "lattice dynamics at Γ", "values": {"highest phonon at Γ without LO–TO splitting": 578}, "minus_measured": {"highest phonon at Γ without LO–TO splitting": 8}, "vCPU_hours": 5.7, "longest_run": "Our DFT code, PBE0 DFPT Γ-point phonons with their ground state (16 atoms, 3×3×3 k-mesh): 10 min on 32 vCPUs (Intel Xeon)"}, {"method": "r²SCAN0", "program": "our DFT code", "structure_from": "r²SCAN0", "calculation": "lattice dynamics at Γ", "values": {"highest phonon at Γ without LO–TO splitting": 586}, "minus_measured": {"highest phonon at Γ without LO–TO splitting": 16}, "vCPU_hours": 6.8, "longest_run": "Our DFT code, r²SCAN0 DFPT Γ-point phonons with their ground state (16 atoms, 3×3×3 k-mesh): 12 min on 32 vCPUs (Intel Xeon)"}, {"method": "r²SCANh", "program": "our DFT code", "structure_from": "r²SCANh", "calculation": "lattice dynamics at Γ", "values": {"highest phonon at Γ without LO–TO splitting": 571}, "minus_measured": {"highest phonon at Γ without LO–TO splitting": 1}, "vCPU_hours": 7.3, "longest_run": "Our DFT code, r²SCANh DFPT Γ-point phonons with their ground state (16 atoms, 3×3×3 k-mesh): 13 min on 32 vCPUs (AMD EPYC)"}]}}